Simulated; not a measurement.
{"formula": "SbO2", "space_group": "Pna2_1", "property": "formation and cohesive energy", "units": {"formation energy": "eV per atom", "cohesive energy": "eV per atom"}, "notes": ["A measured enthalpy of formation is usually for about 298 K, and from the elements in their standard states. It includes zero-point motion and the heat that the compound and its elements take up from 0 K, which a calculated formation energy leaves out.", "The measured volume is a single paper's, mostly at room temperature, and other papers' can differ from it by 1 or 2%.", "The starting structure is a measured one from the Crystallography Open Database, with 24 atoms in the primitive cell.", "This is the usual orthorhombic Sb₂O₄. An early report has it as cubic.", "A method without structure_from relaxed the crystal itself. Its time sums all of its runs on this crystal, with any search of magnetic orders. A method with structure_from starts from that ground state, whose runs its time leaves out, and so does one with relaxed_again_from, which then relaxes the crystal by its own method. Runs on elements and free atoms, which many crystals share, are mostly left out too. Machines differ, so like runs' times can differ severalfold. K-points are counted before symmetry."], "measured": [{"quantity": "enthalpy of formation", "value": -1.567, "conditions": "at room temperature, taken here to be of the form with space group Pna2_1", "source": "quoted by Friedrich et al., arXiv:1811.08952, 2018"}, {"quantity": "cohesive energy", "value": 4.19, "conditions": "as an enthalpy, which we made from the first enthalpy of formation above and the elements' measured enthalpies of atomisation at 298 K", "source": "for the elements, Li, A Compendium of Geochemistry, 2000, Table I-2, mostly from the NBS tables of 1982; Cox et al., CODATA Key Values for Thermodynamics, 1989", "remark": "Vibrations, and the free atoms' spin–orbit coupling, usually put such a value below the cohesive energy that is calculated without them, most of all with light or with heavy elements."}], "calculated": {"learned potentials": [{"method": "MACE-MPA-0 (a learned potential that was trained on PBE), at its own relaxed structure and not DFT's", "program": "UPET 0.3.1; MACE 0.3.16; ASE 3.30", "values": {"formation energy": -1.32}, "minus_measured": {"formation energy": 0.247}, "vCPU_hours": 0.62, "longest_run": "The learned potentials MACE-MPA-0, PET-MAD, PET-OMat and PET-OMATPES, relaxation in each (40 atoms): 57 s on 4 vCPUs (Intel Xeon)", "time_is_shared_with": ["PET-MAD", "PET-OMATPES", "PET-OMat"]}, {"method": "PET-MAD (a learned potential that was trained on r²SCAN), at its own relaxed structure and not DFT's", "program": "UPET 0.3.1; MACE 0.3.16; ASE 3.30", "values": {"formation energy": -1.47}, "minus_measured": {"formation energy": 0.097}, "vCPU_hours": 0.62, "longest_run": "The learned potentials MACE-MPA-0, PET-MAD, PET-OMat and PET-OMATPES, relaxation in each (40 atoms): 57 s on 4 vCPUs (Intel Xeon)", "time_is_shared_with": ["PET-OMATPES", "PET-OMat", "MACE-MPA-0"]}, {"method": "PET-OMat (a learned potential that was trained on PBE), at its own relaxed structure and not DFT's", "program": "UPET 0.3.1; MACE 0.3.16; ASE 3.30", "values": {"formation energy": -1.363}, "minus_measured": {"formation energy": 0.204}, "vCPU_hours": 0.62, "longest_run": "The learned potentials MACE-MPA-0, PET-MAD, PET-OMat and PET-OMATPES, relaxation in each (40 atoms): 57 s on 4 vCPUs (Intel Xeon)", "time_is_shared_with": ["PET-MAD", "PET-OMATPES", "MACE-MPA-0"]}, {"method": "PET-OMATPES (a learned potential that was trained on r²SCAN), at its own relaxed structure and not DFT's", "program": "UPET 0.3.1; MACE 0.3.16; ASE 3.30", "values": {"formation energy": -1.52}, "minus_measured": {"formation energy": 0.047}, "vCPU_hours": 0.62, "longest_run": "The learned potentials MACE-MPA-0, PET-MAD, PET-OMat and PET-OMATPES, relaxation in each (40 atoms): 57 s on 4 vCPUs (Intel Xeon)", "time_is_shared_with": ["PET-MAD", "PET-OMat", "MACE-MPA-0"]}], "the local density approximation": [{"method": "LDA", "program": "our DFT code", "notes": ["Its PAW files were made for PBE, and in tests two programs' LDA formation energies typically differed by 0.01 eV per atom, and by 0.02 in oxides."], "values": {"formation energy": -1.66}, "minus_measured": {"formation energy": -0.093}, "volume_above_measured_percent": -1.6, "vCPU_hours": 0.19, "longest_run": "Our DFT code, LDA single point (24 atoms, 144 k-points): 39 s on 4 vCPUs (AMD EPYC)"}], "GGAs": [{"method": "BLYP", "program": "our DFT code", "values": {"formation energy": -1.259}, "minus_measured": {"formation energy": 0.308}, "volume_above_measured_percent": 11.1, "vCPU_hours": 0.32, "longest_run": "Our DFT code, BLYP relaxation (24 atoms, 24 k-points, 10 steps): 54 s on 4 vCPUs (AMD EPYC)"}, {"method": "PBE", "program": "VASP 6.6.1", "values": {"formation energy": -1.301}, "minus_measured": {"formation energy": 0.266}, "volume_above_measured_percent": 6.5}, {"method": "PBE", "program": "our DFT code", "values": {"formation energy": -1.307}, "minus_measured": {"formation energy": 0.26}, "volume_above_measured_percent": 6.3, "vCPU_hours": 0.21, "longest_run": "Our DFT code, PBE relaxation (24 atoms, 32 k-points, 8 steps): 50 s on 4 vCPUs (AMD EPYC)"}, {"method": "PBEsol", "program": "our DFT code", "values": {"formation energy": -1.412}, "minus_measured": {"formation energy": 0.155}, "volume_above_measured_percent": 1.6, "vCPU_hours": 0.27, "longest_run": "Our DFT code, PBEsol relaxation (24 atoms, 32 k-points, 7 steps): 39 s on 4 vCPUs (AMD EPYC)"}, {"method": "PBEsol", "program": "VASP 6.6.1", "values": {"formation energy": -1.408}, "minus_measured": {"formation energy": 0.159}, "volume_above_measured_percent": 1.7}, {"method": "revPBE", "program": "our DFT code", "values": {"formation energy": -1.151}, "minus_measured": {"formation energy": 0.416}, "volume_above_measured_percent": 9.0, "vCPU_hours": 0.22, "longest_run": "Our DFT code, revPBE relaxation (24 atoms, 32 k-points, 9 steps): 52 s on 4 vCPUs (Intel Xeon)"}, {"method": "RPBE", "program": "our DFT code", "values": {"formation energy": -1.143}, "minus_measured": {"formation energy": 0.424}, "volume_above_measured_percent": 10.1, "vCPU_hours": 0.21, "longest_run": "Our DFT code, RPBE relaxation (24 atoms, 32 k-points, 9 steps): 52 s on 4 vCPUs (Intel Xeon)"}], "GGAs with dispersion forces": [{"method": "BEEF-vdW", "program": "VASP 6.6.1", "values": {"formation energy": -1.318}, "minus_measured": {"formation energy": 0.249}, "volume_above_measured_percent": 7.4}, {"method": "optB86b-vdW", "program": "VASP 6.6.1", "values": {"formation energy": -1.467}, "minus_measured": {"formation energy": 0.1}, "volume_above_measured_percent": 2.9}, {"method": "optB88-vdW", "program": "VASP 6.6.1", "values": {"formation energy": -1.499}, "minus_measured": {"formation energy": 0.068}, "volume_above_measured_percent": 4.3}, {"method": "PBE+D3", "program": "our DFT code", "values": {"formation energy": -1.393}, "minus_measured": {"formation energy": 0.174}, "volume_above_measured_percent": 2.9, "vCPU_hours": 0.28, "longest_run": "Our DFT code, PBE+D3 relaxation (24 atoms, 32 k-points, 7 steps): 40 s on 4 vCPUs (Intel Xeon)"}, {"method": "rev-vdW-DF2", "program": "VASP 6.6.1", "values": {"formation energy": -1.447}, "minus_measured": {"formation energy": 0.12}, "volume_above_measured_percent": 3.4}, {"method": "revPBE+D3", "program": "our DFT code", "values": {"formation energy": -1.319}, "minus_measured": {"formation energy": 0.248}, "volume_above_measured_percent": 2.1, "vCPU_hours": 0.22, "longest_run": "Our DFT code, revPBE+D3 relaxation (24 atoms, 32 k-points, 7 steps): 39 s on 4 vCPUs (AMD EPYC)"}, {"method": "rVV10", "program": "VASP 6.6.1", "values": {"formation energy": -1.464}, "minus_measured": {"formation energy": 0.103}, "volume_above_measured_percent": 6.6}, {"method": "vdW-DF-cx", "program": "VASP 6.6.1", "values": {"formation energy": -1.426}, "minus_measured": {"formation energy": 0.141}, "volume_above_measured_percent": 1.8}, {"method": "vdW-DF2", "program": "VASP 6.6.1", "values": {"formation energy": -1.434}, "minus_measured": {"formation energy": 0.133}, "volume_above_measured_percent": 12.2}, {"method": "vdW-DF3-opt2", "program": "VASP 6.6.1", "values": {"formation energy": -1.484}, "minus_measured": {"formation energy": 0.083}, "volume_above_measured_percent": 2.9}, {"method": "BEEF-vdW, with its ensemble's spread", "program": "VASP 6.6.1", "relaxed_again_from": "r²SCAN", "uncertainty_of_the_calculation": {"formation energy": 0.17}, "values": {"formation energy": -1.318}, "minus_measured": {"formation energy": 0.249}}], "meta-GGAs": [{"method": "LAK", "program": "VASP 6.6.1", "values": {"formation energy": -1.502}, "minus_measured": {"formation energy": 0.065}, "volume_above_measured_percent": 4.9}, {"method": "MS2", "program": "VASP 6.6.1", "values": {"formation energy": -1.425}, "minus_measured": {"formation energy": 0.142}, "volume_above_measured_percent": 1.2}, {"method": "r²SCAN", "program": "our DFT code", "values": {"formation energy": -1.496, "cohesive energy": 4.24}, "minus_measured": {"formation energy": 0.071, "cohesive energy": 0.05}, "volume_above_measured_percent": 1.7, "vCPU_hours": 0.28, "longest_run": "Our DFT code, r²SCAN single point (24 atoms, 32 k-points, spin-polarised): 47 s on 4 vCPUs (Intel Xeon)"}, {"method": "r²SCAN", "program": "VASP 6.6.1", "values": {"formation energy": -1.488, "cohesive energy": 4.2}, "minus_measured": {"formation energy": 0.079, "cohesive energy": 0.01}, "volume_above_measured_percent": 2.0}, {"method": "r²SCAN", "program": "ABINIT 10.8.3", "notes": ["With this program's PAW files, the formation energies of some oxides, nitrides and fluorides lay 0.04 to 0.07 eV per atom from another program's in tests."], "values": {"formation energy": -1.503}, "minus_measured": {"formation energy": 0.064}, "volume_above_measured_percent": 1.3}, {"method": "r²SCAN+D3", "program": "our DFT code", "values": {"formation energy": -1.541}, "minus_measured": {"formation energy": 0.026}, "volume_above_measured_percent": 0.3, "vCPU_hours": 0.26, "longest_run": "Our DFT code, r²SCAN+D3 single point (24 atoms, 32 k-points, spin-polarised): 37 s on 4 vCPUs (AMD EPYC)"}, {"method": "r²SCAN+D4", "program": "our DFT code", "values": {"formation energy": -1.549}, "minus_measured": {"formation energy": 0.018}, "volume_above_measured_percent": 0.5, "vCPU_hours": 0.22, "longest_run": "Our DFT code, r²SCAN+D4 single point (24 atoms, 120 k-points): 26 s on 4 vCPUs (AMD EPYC)"}, {"method": "r²SCAN+rVV10", "program": "our DFT code", "values": {"formation energy": -1.566, "cohesive energy": 4.4}, "minus_measured": {"formation energy": 0.001, "cohesive energy": 0.21}, "volume_above_measured_percent": 0.2, "vCPU_hours": 0.38, "longest_run": "Our DFT code, r²SCAN+rVV10 single point (24 atoms, 32 k-points, spin-polarised): 41 s on 4 vCPUs (AMD EPYC)"}, {"method": "SCAN", "program": "VASP 6.6.1", "values": {"formation energy": -1.416}, "minus_measured": {"formation energy": 0.151}, "volume_above_measured_percent": 1.5}, {"method": "r²SCAN+rVV10, corrected for spin–orbit coupling", "program": "our DFT code", "structure_from": "r²SCAN+rVV10", "spin_orbit_shift_from": {"formation energy": "r²SCAN+rVV10+SOC in our DFT code", "cohesive energy": "r²SCAN+rVV10+SOC in our DFT code"}, "values": {"formation energy": -1.553}, "minus_measured": {"formation energy": 0.014}, "vCPU_hours": 0.08, "longest_run": "Our DFT code, r²SCAN+rVV10+SOC single point with band energies (24 atoms, 24 k-points, bands at 16 k-points): 18 s on 16 vCPUs (AMD EPYC)"}, {"method": "r²SCAN, corrected for spin–orbit coupling", "program": "our DFT code", "structure_from": "r²SCAN", "spin_orbit_shift_from": {"formation energy": "r²SCAN+SOC in our DFT code", "cohesive energy": "r²SCAN+SOC in our DFT code"}, "values": {"formation energy": -1.482}, "minus_measured": {"formation energy": 0.085}, "vCPU_hours": 0.12, "longest_run": "Our DFT code, r²SCAN+SOC single point with band energies (24 atoms, 24 k-points, bands at 16 k-points): 27 s on 16 vCPUs (AMD EPYC)"}], "hybrid functionals": [{"method": "HSE06", "program": "our DFT code", "values": {"formation energy": -1.335}, "minus_measured": {"formation energy": 0.232}, "volume_above_measured_percent": 1.5, "vCPU_hours": 0.88, "longest_run": "Our DFT code, r²SCAN single point (24 atoms, 32 k-points, spin-polarised): 47 s on 4 vCPUs (Intel Xeon)"}, {"method": "HSE06", "program": "VASP 6.6.1", "values": {"formation energy": -1.329}, "minus_measured": {"formation energy": 0.238}, "volume_above_measured_percent": 1.7}, {"method": "HSE06+D3", "program": "our DFT code", "values": {"formation energy": -1.414}, "minus_measured": {"formation energy": 0.153}, "volume_above_measured_percent": -1.8, "vCPU_hours": 0.98, "longest_run": "Our DFT code, HSE06 single point with band energies (24 atoms, 36 k-points, bands at 2 k-points): 84 s on 16 vCPUs (Intel Xeon)"}, {"method": "HSEsol", "program": "our DFT code", "values": {"formation energy": -1.427}, "minus_measured": {"formation energy": 0.14}, "volume_above_measured_percent": -1.3, "vCPU_hours": 2.2, "longest_run": "Our DFT code, HSEsol relaxation (24 atoms, 18 k-points, 8 steps): 5.3 min on 16 vCPUs (AMD EPYC)"}, {"method": "PBE0", "program": "our DFT code", "values": {"formation energy": -1.352}, "minus_measured": {"formation energy": 0.215}, "volume_above_measured_percent": 1.4, "vCPU_hours": 0.77, "longest_run": "Our DFT code, PBE0 single point with band energies (24 atoms, 36 k-points, bands at 1 k-point): 72 s on 16 vCPUs (AMD EPYC)"}, {"method": "r²SCAN0", "program": "our DFT code", "values": {"formation energy": -1.475}, "minus_measured": {"formation energy": 0.092}, "volume_above_measured_percent": -0.7, "vCPU_hours": 0.97, "longest_run": "Our DFT code, r²SCAN0 relaxation (24 atoms, 18 k-points, 7 steps): 86 s on 16 vCPUs (AMD EPYC)"}, {"method": "r²SCANh", "program": "our DFT code", "values": {"formation energy": -1.486}, "minus_measured": {"formation energy": 0.081}, "volume_above_measured_percent": 0.6, "vCPU_hours": 0.96, "longest_run": "Our DFT code, r²SCANh relaxation (24 atoms, 18 k-points, 6 steps): 70 s on 16 vCPUs (AMD EPYC)"}, {"method": "HSE06, corrected for spin–orbit coupling", "program": "our DFT code", "structure_from": "HSE06", "spin_orbit_shift_from": {"formation energy": "r²SCAN+SOC in our DFT code"}, "values": {"formation energy": -1.321}, "minus_measured": {"formation energy": 0.246}, "vCPU_hours": 1.4, "longest_run": "Our DFT code, HSE06+SOC single point with band energies (24 atoms, 18 k-points, bands at 1 k-point): 2.4 min on 32 vCPUs (AMD EPYC)"}], "the RPA": [{"method": "RPA", "program": "VASP 6.6.1", "structure_from": "r²SCAN", "uncertainty_of_the_calculation": {"formation energy": 0.03, "cohesive energy": 0.05}, "notes": ["The RPA's orbitals, r²SCAN's and not PBEsol's, were chosen here partly because they matched measured energies and volumes slightly better, in tests that may have included this crystal."], "values": {"formation energy": -1.51, "cohesive energy": 4.06}, "minus_measured": {"formation energy": 0.06, "cohesive energy": -0.13}}], "quantum Monte Carlo and coupled clusters": [{"method": "diffusion Monte Carlo", "program": "QMCPACK 4.4.0; Quantum ESPRESSO 7.5", "structure_from": "r²SCAN", "uncertainty_of_the_calculation": {"cohesive energy": 0.07}, "values": {"cohesive energy": 4.33}, "minus_measured": {"cohesive energy": 0.14}, "notes_on_the_results": {"notes": ["This set-up bound the one oxide of Sb in our tests too strongly, by 0.2 eV per atom, so the cohesive energy of SbO₂ may be too high by as much."]}}]}, "without_a_value": [{"methods": ["B3LYP in our DFT code"], "why": "It ran, and gave no value of this that we count. Its report says: Elemental Sb couldn't be calculated in B3LYP, so there is no formation energy."}, {"methods": ["AM05 in VASP"], "why": "It ran, and gave no value of this that we count. Its report says: Elemental O couldn't be calculated in AM05, so there is no formation energy."}, {"methods": ["r²SCAN-L in VASP"], "why": "Our set-up doesn't run it."}, {"methods": ["OFR2 in VASP"], "why": "Our set-up doesn't run it."}, {"methods": ["AFQMC on cohesion, on r²SCAN in our DFT code"], "why": "Our set-up doesn't run it: Its cell has over 96 electrons to be walked, which is too many for the memory that a run is given here, in the larger basis that a cohesive energy needs."}]}